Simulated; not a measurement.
{"formula": "AlO(OH)", "space_group": "Pnma", "property": "heat capacity and entropy", "units": {"heat capacity": "J/(K·mol of atoms)", "standard entropy": "J/(K·mol of atoms)"}, "notes": ["A measured heat capacity is at constant pressure, and so tends to lie above one at constant volume. It also includes any share of the spins and of the conduction electrons.", "A measured entropy includes any share of the spins and of the conduction electrons, and what expansion adds, which a value at a fixed volume leaves out.", "The starting structure is a measured one from the Crystallography Open Database, with 16 atoms in the primitive cell.", "A method without structure_from relaxed the crystal itself. Its time sums all of its runs on this crystal, with any search of magnetic orders. A method with structure_from starts from that ground state, whose runs its time leaves out, and so does one with relaxed_again_from, which then relaxes the crystal by its own method. Runs on elements and free atoms, which many crystals share, are mostly left out too. Machines differ, so like runs' times can differ severalfold. K-points are counted before symmetry."], "measured": [{"quantity": "heat capacity", "value": 13.27, "conditions": "at 298.15 K, from published experimental data", "source": "assessed by Haas et al., Journal of Physical and Chemical Reference Data, 1981"}, {"quantity": "standard entropy", "value": 8.82, "conditions": "at 298 K", "source": "assessed by Robie and Hemingway, U.S. Geological Survey Bulletin 2131, 1995"}], "calculated": {"learned potentials": [{"method": "PET-MAD, quasi-harmonic to first order, at constant pressure, on a structure that the potential relaxed and DFT didn't, at 300 K", "program": "the learned potential PET-MAD", "relaxed_again_from": "r²SCAN", "calculation": "quasi-harmonic phonons in a learned potential", "values": {"heat capacity": 13.4}, "minus_measured": {"heat capacity": 0.1}, "vCPU_hours": 0.62, "longest_run": "The learned potential PET-MAD, relaxation, and quasi-harmonic phonons in supercells (16-atom unit cell): 9.0 min on 4 vCPUs (AMD EPYC)"}, {"method": "PET-OMAD, quasi-harmonic to first order, at constant pressure, on a structure that the potential relaxed and DFT didn't, at 300 K", "program": "the learned potential PET-OMAD", "relaxed_again_from": "r²SCAN", "calculation": "quasi-harmonic phonons in a learned potential", "values": {"heat capacity": 13.4}, "minus_measured": {"heat capacity": 0.1}, "vCPU_hours": 0.45, "longest_run": "The learned potential PET-OMAD, relaxation, and quasi-harmonic phonons in supercells (16-atom unit cell): 6.6 min on 4 vCPUs (AMD EPYC)"}, {"method": "PET-OMat, quasi-harmonic to first order, at constant pressure, on a structure that the potential relaxed and DFT didn't, at 300 K", "program": "the learned potential PET-OMat", "relaxed_again_from": "r²SCAN", "calculation": "quasi-harmonic phonons in a learned potential", "values": {"heat capacity": 13.7}, "minus_measured": {"heat capacity": 0.4}, "vCPU_hours": 0.45, "longest_run": "The learned potential PET-OMat, relaxation, and quasi-harmonic phonons in supercells (16-atom unit cell): 6.6 min on 4 vCPUs (AMD EPYC)"}], "GGAs": [{"method": "PBEsol, quasi-harmonic to first order, at constant pressure, with the electrons' part, if any, at 300 K, on the crystal relaxed again in that", "program": "The DFT code; the learned potential PET-OMAD; the learned potential PET-MAD; the learned potential PET-OMat", "relaxed_again_from": "r²SCAN", "calculation": "quasi-harmonic phonons", "notes": ["Learned potentials only chose its wavevectors and screened its stability."], "caution": "Some of these results are doubtful; see the notes after them.", "values": {"heat capacity": 13.3}, "minus_measured": {"heat capacity": 0.0}, "vCPU_hours": 4.7, "longest_run": "PBEsol single point (64 atoms, 24 k-points): 28 s on 16 vCPUs (Intel Xeon)", "notes_on_the_results": {"notes": ["At 100 K these wavevectors give 1.4, which may be far off, since they stand poorly for the lowest modes."]}}], "meta-GGAs": [{"method": "r²SCAN, quasi-harmonic to first order, at constant pressure, with the electrons' part, if any, at 300 K", "program": "The DFT code; the learned potential PET-OMAD; the learned potential PET-MAD; the learned potential PET-OMat", "structure_from": "r²SCAN", "calculation": "quasi-harmonic phonons", "notes": ["Learned potentials only chose its wavevectors and screened its stability."], "caution": "Some of these results are doubtful; see the notes after them.", "values": {"heat capacity": 13.2}, "minus_measured": {"heat capacity": -0.1}, "vCPU_hours": 9.8, "longest_run": "r²SCAN single point (64 atoms, 24 k-points): 33 s on 16 vCPUs (Intel Xeon)", "notes_on_the_results": {"notes": ["At 100 K these wavevectors give 1.7, which may be far off, since they stand poorly for the lowest modes."]}}]}}